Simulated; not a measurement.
{"formula": "Mn3Ge", "space_group": "P6_3/mmc", "property": "magnetic order and moments", "units": {"spin moment of Mn": "μB"}, "notes": ["A real order can be non-collinear, or repeat over a longer distance than any of the few arrangements that are calculated.", "An ordered moment that is measured by neutrons includes the orbital part, and in an antiferromagnet is lowered by zero-point fluctuations of the spins, while a calculated one is the spin within a sphere.", "An atom's calculated moment is the spin within a sphere whose radius is about 0.4 of its shortest bond. That isn't what is measured: in an ionic crystal it leaves out part of the ion's spin, a tenth in one test. So no difference from a measured moment is worked out.", "A calculated order is given here only by its sort, so an antiferromagnetic one may have another pattern than the measured one.", "A ground state's magnetic order is among collinear orders.", "A ground state's spin moment of Mn is of the spin within an atomic sphere.", "A hybrid's magnetic order is among a few collinear orders from r²SCAN's search.", "Where a quantity has two measured values, the differences are from the first that is of the same thing as the calculation.", "The starting structure is a calculated one from the Materials Project, with 8 atoms in the primitive cell.", "Real crystals have a little extra Mn on the Ge sites. This is the ideal Mn₃Ge.", "Each ground state has the lowest of a few collinear magnetic orders, which needn't be the real crystal's.", "A method without structure_from relaxed the crystal itself. Its time sums all of its runs on this crystal, with any search of magnetic orders. A method with structure_from starts from that ground state, whose runs its time leaves out, and so does one with relaxed_again_from, which then relaxes the crystal by its own method. Runs on elements and free atoms, which many crystals share, are mostly left out too. Machines differ, so like runs' times can differ severalfold. K-points are counted before symmetry."], "measured": [{"quantity": "magnetic order", "value": "antiferromagnetic", "conditions": "in an anti-chiral 120° pattern with k = 0, at 10 K, by polarised neutron diffraction, on a single crystal", "source": "Chen et al., arXiv:2001.09495, 2020"}, {"quantity": "ordered moment of Mn", "value": 2.2, "conditions": "give or take 0.1, at 10 K, by polarised neutron diffraction, on a single crystal", "source": "Chen et al., arXiv:2001.09495, 2020"}, {"quantity": "ordered moment of Mn", "value": 2.5, "conditions": "roughly, at 100 K, by neutron diffraction, on a powder", "source": "quoted by Sukhanov et al., arXiv:1906.07640, 2019"}], "calculated": {"the local density approximation": [{"method": "LDA", "program": "dft", "values": {"magnetic order": "antiferromagnetic", "spin moment of Mn": 1.46}, "vCPU_hours": 4.1, "longest_run": "LDA single point (8 atoms, 441 k-points, spin-polarised, light settings): 4.2 min on 4 vCPUs (AMD EPYC)"}], "GGAs": [{"method": "BLYP", "program": "dft", "values": {"magnetic order": "antiferromagnetic", "spin moment of Mn": 1.98}, "vCPU_hours": 2.2, "longest_run": "BLYP relaxation (8 atoms, 576 k-points, spin-polarised, 7 steps): 2.1 min on 4 vCPUs (AMD EPYC)"}, {"method": "PBE", "program": "dft", "values": {"magnetic order": "antiferromagnetic", "spin moment of Mn": 1.88}, "vCPU_hours": 2.8, "longest_run": "PBE relaxation (16 atoms, 210 k-points, spin-polarised, 8 steps): 2.5 min on 16 vCPUs (AMD EPYC)"}, {"method": "PBEsol", "program": "dft", "values": {"magnetic order": "antiferromagnetic", "spin moment of Mn": 1.69}, "vCPU_hours": 2.9, "longest_run": "PBEsol relaxation (8 atoms, 576 k-points, spin-polarised, 6 steps): 2.8 min on 4 vCPUs (Intel Xeon)"}, {"method": "revPBE", "program": "dft", "values": {"magnetic order": "antiferromagnetic", "spin moment of Mn": 2.01}, "vCPU_hours": 2.2, "longest_run": "revPBE relaxation (8 atoms, 576 k-points, spin-polarised, 7 steps): 2.3 min on 4 vCPUs (AMD EPYC)"}, {"method": "RPBE", "program": "dft", "values": {"magnetic order": "antiferromagnetic", "spin moment of Mn": 2.06}, "vCPU_hours": 2.3, "longest_run": "RPBE relaxation (8 atoms, 576 k-points, spin-polarised, 7 steps): 2.3 min on 4 vCPUs (AMD EPYC)"}], "GGAs with dispersion forces": [{"method": "PBE+D3", "program": "dft", "values": {"magnetic order": "antiferromagnetic", "spin moment of Mn": 1.78}, "vCPU_hours": 1.7, "longest_run": "PBE+D3 relaxation (8 atoms, 576 k-points, spin-polarised, 5 steps): 2.1 min on 4 vCPUs (Intel Xeon)"}, {"method": "revPBE+D3", "program": "dft", "values": {"magnetic order": "antiferromagnetic", "spin moment of Mn": 1.8}, "vCPU_hours": 1.9, "longest_run": "revPBE+D3 relaxation (8 atoms, 576 k-points, spin-polarised, 5 steps): 2.1 min on 4 vCPUs (Intel Xeon)"}], "meta-GGAs": [{"method": "r²SCAN", "program": "dft", "notes": ["In our tests r²SCAN made most magnetic metals' net moments too large, a few by over half. A weak moment can be several times too large, and even a large one may not be real."], "values": {"magnetic order": "ferrimagnetic", "spin moment of Mn": 3.67}, "vCPU_hours": 3.7, "longest_run": "r²SCAN relaxation (16 atoms, 180 k-points, spin-polarised, 9 steps): 2.3 min on 16 vCPUs (AMD EPYC)"}, {"method": "r²SCAN+D3", "program": "dft", "notes": ["In our tests, without D3, r²SCAN made most magnetic metals' net moments too large, a few by over half. A weak moment can be several times too large, and even a large one may not be real."], "values": {"magnetic order": "ferrimagnetic", "spin moment of Mn": 3.59}, "vCPU_hours": 4.3, "longest_run": "r²SCAN+D3 relaxation (16 atoms, 180 k-points, spin-polarised, 6 steps): 2.8 min on 16 vCPUs (AMD EPYC)"}, {"method": "r²SCAN+D4", "program": "dft", "notes": ["In our tests, without D4, r²SCAN made most magnetic metals' net moments too large, a few by over half. A weak moment can be several times too large, and even a large one may not be real."], "values": {"magnetic order": "ferrimagnetic", "spin moment of Mn": 3.62}, "vCPU_hours": 3.5, "longest_run": "r²SCAN+D4 relaxation (8 atoms, 576 k-points, spin-polarised, 10 steps): 3.0 min on 16 vCPUs (AMD EPYC)"}, {"method": "r²SCAN+rVV10", "program": "dft", "notes": ["In our tests, without rVV10, r²SCAN made most magnetic metals' net moments too large, a few by over half. A weak moment can be several times too large, and even a large one may not be real."], "values": {"magnetic order": "ferrimagnetic", "spin moment of Mn": 3.6}, "vCPU_hours": 7.1, "longest_run": "r²SCAN+rVV10 relaxation (8 atoms, 576 k-points, spin-polarised, 11 steps): 7.7 min on 16 vCPUs (Intel Xeon)"}], "hybrid functionals": [{"method": "B3LYP", "program": "dft", "notes": ["In a magnetic alloy or element, B3LYP has several states of the d orbitals, and one of lower symmetry may lie below this one. In our tests in HSE06 one did in four of eight such metals, by 0.04 to 0.21 eV per atom. Opposed spins can themselves lower the symmetry and reach such a state, so the difference between the two orders may be off by as much."], "values": {"magnetic order": "ferrimagnetic", "spin moment of Mn": 4.14}, "vCPU_hours": 19, "longest_run": "B3LYP relaxation (8 atoms, 150 k-points, spin-polarised, 8 steps): 20 min on 16 vCPUs (AMD EPYC)", "notes_on_the_results": {"notes": ["Its relaxed structure has space group Cmcm."]}}, {"method": "HSE06", "program": "dft", "notes": ["In a magnetic alloy or element, HSE06 has several states of the d orbitals, and one of lower symmetry may lie below this one. In our tests in HSE06 one did in four of eight such metals, by 0.04 to 0.21 eV per atom. Opposed spins can themselves lower the symmetry and reach such a state, so the difference between the two orders may be off by as much."], "values": {"magnetic order": "ferrimagnetic", "spin moment of Mn": 4.29}, "vCPU_hours": 11, "longest_run": "HSE06 relaxation (8 atoms, 150 k-points, spin-polarised, 6 steps): 9.4 min on 16 vCPUs (AMD EPYC)"}, {"method": "HSE06+D3", "program": "dft", "qualified_as": {"magnetic order": "its energy against the other sort of order wasn't established"}, "values": {"magnetic order": "ferrimagnetic", "spin moment of Mn": 4.21}, "vCPU_hours": 15, "longest_run": "HSE06+D3 relaxation (8 atoms, 150 k-points, spin-polarised, 6 steps): 9.8 min on 16 vCPUs (AMD EPYC)"}, {"method": "HSEsol", "program": "dft", "notes": ["In a magnetic alloy or element, HSEsol has several states of the d orbitals, and one of lower symmetry may lie below this one. In our tests in HSE06 one did in four of eight such metals, by 0.04 to 0.21 eV per atom. Opposed spins can themselves lower the symmetry and reach such a state, so the difference between the two orders may be off by as much."], "values": {"magnetic order": "ferrimagnetic", "spin moment of Mn": 4.2}, "vCPU_hours": 16, "longest_run": "HSEsol relaxation (8 atoms, 150 k-points, spin-polarised, 6 steps): 20 min on 16 vCPUs (Intel Xeon)"}, {"method": "PBE0", "program": "dft", "notes": ["In a magnetic alloy or element, PBE0 has several states of the d orbitals, and one of lower symmetry may lie below this one. In our tests in HSE06 one did in four of eight such metals, by 0.04 to 0.21 eV per atom. Opposed spins can themselves lower the symmetry and reach such a state, so the difference between the two orders may be off by as much."], "values": {"magnetic order": "ferrimagnetic", "spin moment of Mn": 4.28}, "vCPU_hours": 15, "longest_run": "PBE0 relaxation (8 atoms, 150 k-points, spin-polarised, 6 steps): 11 min on 16 vCPUs (AMD EPYC)"}, {"method": "r²SCAN0", "program": "dft", "notes": ["In a magnetic alloy or element, r²SCAN0 has several states of the d orbitals, and one of lower symmetry may lie below this one. In our tests in HSE06 one did in four of eight such metals, by 0.04 to 0.21 eV per atom. Opposed spins can themselves lower the symmetry and reach such a state, so the difference between the two orders may be off by as much."], "values": {"magnetic order": "ferrimagnetic", "spin moment of Mn": 4.46}, "vCPU_hours": 22, "longest_run": "r²SCAN0 relaxation (8 atoms, 150 k-points, spin-polarised, 8 steps): 24 min on 16 vCPUs (AMD EPYC)"}, {"method": "r²SCANh", "program": "dft", "notes": ["In a magnetic alloy or element, r²SCANh has several states of the d orbitals, and one of lower symmetry may lie below this one. In our tests in HSE06 one did in four of eight such metals, by 0.04 to 0.21 eV per atom. Opposed spins can themselves lower the symmetry and reach such a state, so the difference between the two orders may be off by as much."], "values": {"magnetic order": "ferrimagnetic", "spin moment of Mn": 4.16}, "vCPU_hours": 14, "longest_run": "r²SCANh relaxation (8 atoms, 150 k-points, spin-polarised, 9 steps): 18 min on 16 vCPUs (AMD EPYC)"}]}, "without_a_value": [{"methods": ["PBE+U"], "why": "Our set-up doesn't run it: PBE+U's Hubbard U and elements' energies were fitted to oxides, and don't hold in an alloy."}], "notes_on_the_results": {"notes_on_several_methods": [{"methods": ["r²SCAN", "r²SCAN+D3", "r²SCAN+D4", "r²SCAN+rVV10", "B3LYP", "HSE06", "HSE06+D3", "HSEsol", "PBE0", "r²SCAN0", "r²SCANh"], "note": "Its ground state is ferrimagnetic by opposed spins, unequal in size or number, on sites that are all alike in the starting structure."}]}}